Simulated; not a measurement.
{"formula": "BaSnO3", "space_group": "Pm-3m", "property": "cell", "units": {"volume": "Å³ per atom", "a": "Å"}, "notes": ["The measured volume is a single paper's, mostly at room temperature, and other papers' can differ from it by 1 or 2%.", "A calculated cell leaves out zero-point and thermal expansion, unless its method names them.", "The starting structure is a measured one from the Crystallography Open Database, with 5 atoms in the primitive cell.", "A method without structure_from relaxed the crystal itself. Its time sums all of its runs on this crystal, with any search of magnetic orders. A method with structure_from starts from that ground state, whose runs its time leaves out, and so does one with relaxed_again_from, which then relaxes the crystal by its own method. Runs on elements and free atoms, which many crystals share, are mostly left out too. Machines differ, so like runs' times can differ severalfold. K-points are counted before symmetry."], "measured": [{"quantity": "volume", "value": 13.87, "conditions": "at an unlisted temperature", "source": "Megaw, Proceedings of the Physical Society, London 58, 133, 1946; COD 1538370", "remark": "Cells that old were often given in kX units, and so may be 0.2% too short."}, {"quantity": "a", "value": 4.108, "conditions": "at an unlisted temperature", "source": "Megaw, Proceedings of the Physical Society, London 58, 133, 1946; COD 1538370"}], "calculated": {"the local density approximation": [{"method": "LDA", "program": "our DFT code", "values": {"volume": 13.61, "a": 4.083}, "minus_measured": {"volume": -0.26, "a": -0.025}, "volume_above_measured_percent": -1.8, "vCPU_hours": 0.028, "longest_run": "Our DFT code, LDA relaxation (5 atoms, 128 k-points, 4 steps): 6 s on 4 vCPUs (Intel Xeon)"}], "GGAs": [{"method": "AM05", "program": "VASP 6.6.1", "values": {"volume": 14.06, "a": 4.127}, "minus_measured": {"volume": 0.19, "a": 0.019}, "volume_above_measured_percent": 1.4}, {"method": "BLYP", "program": "our DFT code", "values": {"volume": 15.12, "a": 4.228}, "minus_measured": {"volume": 1.25, "a": 0.12}, "volume_above_measured_percent": 9.0, "vCPU_hours": 0.07, "longest_run": "Our DFT code, BLYP relaxation (5 atoms, 500 k-points, 2 steps): 12 s on 4 vCPUs (Intel Xeon)"}, {"method": "PBE", "program": "VASP 6.6.1", "values": {"volume": 14.56, "a": 4.175}, "minus_measured": {"volume": 0.69, "a": 0.067}, "volume_above_measured_percent": 5.0}, {"method": "PBE", "program": "our DFT code", "values": {"volume": 14.56, "a": 4.176}, "minus_measured": {"volume": 0.69, "a": 0.068}, "volume_above_measured_percent": 5.0, "vCPU_hours": 0.01, "longest_run": "Our DFT code, PBE relaxation (5 atoms, 256 k-points, 5 steps): 3 s on 4 vCPUs (Intel Xeon)"}, {"method": "PBEsol", "program": "our DFT code", "values": {"volume": 14.01, "a": 4.122}, "minus_measured": {"volume": 0.14, "a": 0.014}, "volume_above_measured_percent": 1.0, "vCPU_hours": 0.027, "longest_run": "Our DFT code, PBEsol single point with band energies (5 atoms, 500 k-points, bands at 79 k-points): 9 s on 4 vCPUs (Intel Xeon)"}, {"method": "PBEsol", "program": "VASP 6.6.1", "values": {"volume": 14.01, "a": 4.122}, "minus_measured": {"volume": 0.14, "a": 0.014}, "volume_above_measured_percent": 1.0}, {"method": "revPBE", "program": "our DFT code", "values": {"volume": 14.86, "a": 4.204}, "minus_measured": {"volume": 0.99, "a": 0.096}, "volume_above_measured_percent": 7.2, "vCPU_hours": 0.058, "longest_run": "Our DFT code, revPBE relaxation (5 atoms, 256 k-points, 5 steps): 17 s on 4 vCPUs (Intel Xeon)"}, {"method": "RPBE", "program": "our DFT code", "values": {"volume": 14.98, "a": 4.215}, "minus_measured": {"volume": 1.11, "a": 0.107}, "volume_above_measured_percent": 8.0, "vCPU_hours": 0.046, "longest_run": "Our DFT code, RPBE relaxation (5 atoms, 256 k-points, 5 steps): 10 s on 4 vCPUs (Intel Xeon)"}, {"method": "PBEsol, at 300 K with vibrations, on the crystal relaxed again in that", "program": "Our DFT code; the learned potential PET-OMAD; the learned potential PET-MAD; the learned potential PET-OMat", "relaxed_again_from": "r²SCAN", "calculation": "quasi-harmonic phonons", "notes": ["Learned potentials only chose its wavevectors and screened its stability."], "values": {"volume": 14.2}, "details": {"volume": "and 14.01 without them"}, "minus_measured": {"volume": 0.33}, "vCPU_hours": 0.69, "longest_run": "Our DFT code, PBEsol single point (20 atoms, 196 k-points): 48 s on 16 vCPUs (Intel Xeon)"}], "GGAs with dispersion forces": [{"method": "BEEF-vdW", "program": "VASP 6.6.1", "values": {"volume": 14.69, "a": 4.188}, "minus_measured": {"volume": 0.82, "a": 0.08}, "volume_above_measured_percent": 6.0}, {"method": "optB86b-vdW", "program": "VASP 6.6.1", "values": {"volume": 14.22, "a": 4.143}, "minus_measured": {"volume": 0.35, "a": 0.035}, "volume_above_measured_percent": 2.6}, {"method": "optB88-vdW", "program": "VASP 6.6.1", "values": {"volume": 14.39, "a": 4.159}, "minus_measured": {"volume": 0.52, "a": 0.051}, "volume_above_measured_percent": 3.8}, {"method": "PBE+D3", "program": "our DFT code", "values": {"volume": 14.29, "a": 4.149}, "minus_measured": {"volume": 0.42, "a": 0.041}, "volume_above_measured_percent": 3.0, "vCPU_hours": 0.011, "longest_run": "Our DFT code, PBE+D3 relaxation (5 atoms, 256 k-points, 4 steps): 3 s on 4 vCPUs (Intel Xeon)"}, {"method": "rev-vdW-DF2", "program": "VASP 6.6.1", "values": {"volume": 14.26, "a": 4.147}, "minus_measured": {"volume": 0.39, "a": 0.039}, "volume_above_measured_percent": 2.9}, {"method": "revPBE+D3", "program": "our DFT code", "values": {"volume": 14.33, "a": 4.153}, "minus_measured": {"volume": 0.46, "a": 0.045}, "volume_above_measured_percent": 3.4, "vCPU_hours": 0.028, "longest_run": "Our DFT code, revPBE+D3 relaxation (5 atoms, 256 k-points, 4 steps): 8 s on 4 vCPUs (Intel Xeon)"}, {"method": "rVV10", "program": "VASP 6.6.1", "values": {"volume": 14.72, "a": 4.191}, "minus_measured": {"volume": 0.85, "a": 0.083}, "volume_above_measured_percent": 6.1}, {"method": "vdW-DF-cx", "program": "VASP 6.6.1", "values": {"volume": 14.07, "a": 4.128}, "minus_measured": {"volume": 0.2, "a": 0.02}, "volume_above_measured_percent": 1.5}, {"method": "vdW-DF2", "program": "VASP 6.6.1", "values": {"volume": 15.41, "a": 4.255}, "minus_measured": {"volume": 1.54, "a": 0.147}, "volume_above_measured_percent": 11.1}, {"method": "vdW-DF3-opt2", "program": "VASP 6.6.1", "values": {"volume": 14.2, "a": 4.141}, "minus_measured": {"volume": 0.33, "a": 0.033}, "volume_above_measured_percent": 2.4}], "meta-GGAs": [{"method": "LAK", "program": "VASP 6.6.1", "values": {"volume": 14.52, "a": 4.171}, "minus_measured": {"volume": 0.65, "a": 0.063}, "volume_above_measured_percent": 4.7}, {"method": "MS2", "program": "VASP 6.6.1", "values": {"volume": 14.26, "a": 4.146}, "minus_measured": {"volume": 0.39, "a": 0.038}, "volume_above_measured_percent": 2.8}, {"method": "r²SCAN", "program": "our DFT code", "values": {"volume": 14.1, "a": 4.131}, "minus_measured": {"volume": 0.23, "a": 0.023}, "volume_above_measured_percent": 1.7, "vCPU_hours": 0.047, "longest_run": "Our DFT code, r²SCAN single point (5 atoms, 128 k-points, spin-polarised): 17 s on 4 vCPUs (Intel Xeon)"}, {"method": "r²SCAN", "program": "VASP 6.6.1", "values": {"volume": 14.12, "a": 4.133}, "minus_measured": {"volume": 0.25, "a": 0.025}, "volume_above_measured_percent": 1.8}, {"method": "r²SCAN", "program": "ABINIT 10.8.3", "values": {"volume": 14.16, "a": 4.137}, "minus_measured": {"volume": 0.29, "a": 0.029}, "volume_above_measured_percent": 2.2}, {"method": "r²SCAN+D3", "program": "our DFT code", "values": {"volume": 13.98, "a": 4.119}, "minus_measured": {"volume": 0.11, "a": 0.011}, "volume_above_measured_percent": 0.8, "vCPU_hours": 0.042, "longest_run": "Our DFT code, r²SCAN+D3 relaxation (5 atoms, 128 k-points, 4 steps): 10 s on 4 vCPUs (Intel Xeon)"}, {"method": "r²SCAN+D4", "program": "our DFT code", "values": {"volume": 14.01, "a": 4.123}, "minus_measured": {"volume": 0.14, "a": 0.015}, "volume_above_measured_percent": 1.1, "vCPU_hours": 0.02, "longest_run": "Our DFT code, r²SCAN+D4 single point (5 atoms, 128 k-points, spin-polarised): 5 s on 4 vCPUs (Intel Xeon)"}, {"method": "r²SCAN+rVV10", "program": "our DFT code", "values": {"volume": 13.97, "a": 4.118}, "minus_measured": {"volume": 0.1, "a": 0.01}, "volume_above_measured_percent": 0.8, "vCPU_hours": 0.082, "longest_run": "Our DFT code, r²SCAN+rVV10 relaxation (5 atoms, 128 k-points, 4 steps): 29 s on 4 vCPUs (Intel Xeon)"}, {"method": "SCAN", "program": "VASP 6.6.1", "values": {"volume": 14.07, "a": 4.128}, "minus_measured": {"volume": 0.2, "a": 0.02}, "volume_above_measured_percent": 1.5}, {"method": "r²SCAN, at 300 K with vibrations", "program": "Our DFT code; the learned potential PET-OMAD; the learned potential PET-MAD; the learned potential PET-OMat", "structure_from": "r²SCAN", "calculation": "quasi-harmonic phonons", "notes": ["Learned potentials only chose its wavevectors and screened its stability."], "values": {"volume": 14.27}, "details": {"volume": "and 14.10 without them"}, "minus_measured": {"volume": 0.4}, "vCPU_hours": 0.49, "longest_run": "Our DFT code, r²SCAN single point (20 atoms, 96 k-points): 21 s on 16 vCPUs (Intel Xeon)"}], "hybrid functionals": [{"method": "B3LYP", "program": "our DFT code", "values": {"volume": 14.48, "a": 4.168}, "minus_measured": {"volume": 0.61, "a": 0.06}, "volume_above_measured_percent": 4.4, "vCPU_hours": 0.45, "longest_run": "Our DFT code, B3LYP relaxation (5 atoms, 5×5×5 k-mesh, 4 steps): 83 s on 16 vCPUs (Intel Xeon)"}, {"method": "HSE06", "program": "our DFT code", "values": {"volume": 14.0, "a": 4.121}, "minus_measured": {"volume": 0.13, "a": 0.013}, "volume_above_measured_percent": 1.0, "vCPU_hours": 0.5, "longest_run": "Our DFT code, HSE06 relaxation (5 atoms, 5×5×5 k-mesh, 4 steps): 81 s on 16 vCPUs (Intel Xeon)"}, {"method": "HSE06", "program": "VASP 6.6.1", "values": {"volume": 14.0, "a": 4.121}, "minus_measured": {"volume": 0.13, "a": 0.013}, "volume_above_measured_percent": 1.0}, {"method": "HSE06+D3", "program": "our DFT code", "values": {"volume": 13.66, "a": 4.088}, "minus_measured": {"volume": -0.21, "a": -0.02}, "volume_above_measured_percent": -1.5, "vCPU_hours": 0.2, "longest_run": "Our DFT code, r²SCAN+rVV10 relaxation (5 atoms, 128 k-points, 4 steps): 29 s on 4 vCPUs (Intel Xeon)"}, {"method": "HSEsol", "program": "our DFT code", "values": {"volume": 13.66, "a": 4.087}, "minus_measured": {"volume": -0.21, "a": -0.021}, "volume_above_measured_percent": -1.5, "vCPU_hours": 0.51, "longest_run": "Our DFT code, HSEsol relaxation (5 atoms, 5×5×5 k-mesh, 5 steps): 97 s on 16 vCPUs (Intel Xeon)"}, {"method": "PBE0", "program": "our DFT code", "values": {"volume": 13.99, "a": 4.121}, "minus_measured": {"volume": 0.12, "a": 0.013}, "volume_above_measured_percent": 0.9, "vCPU_hours": 0.32, "longest_run": "Our DFT code, PBE0 relaxation (5 atoms, 5×5×5 k-mesh, 4 steps): 56 s on 16 vCPUs (Intel Xeon)"}, {"method": "r²SCAN0", "program": "our DFT code", "values": {"volume": 13.79, "a": 4.101}, "minus_measured": {"volume": -0.08, "a": -0.007}, "volume_above_measured_percent": -0.5, "vCPU_hours": 0.45, "longest_run": "Our DFT code, r²SCAN0 relaxation (5 atoms, 5×5×5 k-mesh, 4 steps): 84 s on 16 vCPUs (Intel Xeon)"}, {"method": "r²SCANh", "program": "our DFT code", "values": {"volume": 13.97, "a": 4.118}, "minus_measured": {"volume": 0.1, "a": 0.01}, "volume_above_measured_percent": 0.8, "vCPU_hours": 0.32, "longest_run": "Our DFT code, r²SCANh relaxation (5 atoms, 5×5×5 k-mesh, 4 steps): 53 s on 16 vCPUs (Intel Xeon)"}], "quantum Monte Carlo and coupled clusters": [{"method": "AFQMC", "program": "Our DFT code; VASP 6.6.1", "structure_from": "r²SCAN", "calculation": "AFQMC on the volume", "qualified_as": {"volume": "in a supercell of 10 atoms, carried to the infinite crystal by the RPA"}, "uncertainty_of_the_calculation": {"volume": 0.15}, "notes": ["Our DFT code calculated the energy by auxiliary-field quantum Monte Carlo (AFQMC) at 12.76, 14.10 and 15.59 Å³ per atom, in a supercell of 10 atoms at one k-point, with a basis made from PBEsol's orbitals. VASP carried it to the infinite crystal by the random-phase approximation (RPA) on Hartree–Fock orbitals."], "values": {"volume": 13.92}, "minus_measured": {"volume": 0.05}}]}, "without_a_value": [{"methods": ["revTPSS in VASP"], "why": "Our set-up doesn't run it."}, {"methods": ["r²SCAN-L in VASP"], "why": "Our set-up doesn't run it."}, {"methods": ["OFR2 in VASP"], "why": "Our set-up doesn't run it."}]}